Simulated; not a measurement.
{"formula": "Na2In2GeS6", "space_group": "Cc", "property": "cell", "units": {"volume": "Å³ per atom", "a": "Å", "b": "Å", "c": "Å", "β": "degrees"}, "notes": ["The measured volume is a single paper's, mostly at room temperature, and other papers' can differ from it by 1 or 2%.", "A calculated cell leaves out zero-point and thermal expansion, unless its method names them.", "The starting structure is a measured one from the Crystallography Open Database, with 22 atoms in the primitive cell.", "The measured cell has been carried to the calculated one's setting, which needn't be its paper's.", "A method without structure_from relaxed the crystal itself. Its time sums all of its runs on this crystal, with any search of magnetic orders. A method with structure_from starts from that ground state, whose runs its time leaves out, and so does one with relaxed_again_from, which then relaxes the crystal by its own method. Runs on elements and free atoms, which many crystals share, are mostly left out too. Machines differ, so like runs' times can differ severalfold. K-points are counted before symmetry."], "measured": [{"quantity": "volume", "value": 25.07, "conditions": "at an unlisted temperature", "source": "Yohannan and Vidyasagar, Journal of Solid State Chemistry, 2016; COD 1561503"}, {"quantity": "a", "value": 12.165, "conditions": "at an unlisted temperature", "source": "Yohannan and Vidyasagar, Journal of Solid State Chemistry, 2016; COD 1561503"}, {"quantity": "b", "value": 7.821, "conditions": "at an unlisted temperature", "source": "Yohannan and Vidyasagar, Journal of Solid State Chemistry, 2016; COD 1561503"}, {"quantity": "c", "value": 12.236, "conditions": "at an unlisted temperature", "source": "Yohannan and Vidyasagar, Journal of Solid State Chemistry, 2016; COD 1561503"}, {"quantity": "β", "value": 108.66, "conditions": "at an unlisted temperature", "source": "Yohannan and Vidyasagar, Journal of Solid State Chemistry, 2016; COD 1561503"}], "calculated": {"the local density approximation": [{"method": "LDA", "program": "our DFT code", "values": {"volume": 23.85, "a": 11.952, "b": 7.685, "c": 12.113, "β": 109.39}, "minus_measured": {"volume": -1.22, "a": -0.213, "b": -0.136, "c": -0.123, "β": 0.73}, "volume_above_measured_percent": -4.8, "vCPU_hours": 0.32, "longest_run": "Our DFT code, LDA single point (22 atoms, 24 k-points, spin-polarised): 33 s on 4 vCPUs (AMD EPYC)"}], "GGAs": [{"method": "AM05", "program": "VASP 6.6.1", "values": {"volume": 26.16, "a": 12.115, "b": 8.055, "c": 12.416, "β": 108.24}, "minus_measured": {"volume": 1.09, "a": -0.05, "b": 0.234, "c": 0.18, "β": -0.42}, "volume_above_measured_percent": 4.3}, {"method": "BLYP", "program": "our DFT code", "values": {"volume": 28.37, "a": 12.59, "b": 8.149, "c": 12.839, "β": 108.64}, "minus_measured": {"volume": 3.3, "a": 0.425, "b": 0.328, "c": 0.603, "β": -0.02}, "volume_above_measured_percent": 13.2, "vCPU_hours": 0.32, "longest_run": "Our DFT code, BLYP single point (22 atoms, 24 k-points, spin-polarised): 34 s on 4 vCPUs (AMD EPYC)"}, {"method": "PBE", "program": "VASP 6.6.1", "values": {"volume": 26.73, "a": 12.264, "b": 8.059, "c": 12.55, "β": 108.51}, "minus_measured": {"volume": 1.66, "a": 0.099, "b": 0.238, "c": 0.314, "β": -0.15}, "volume_above_measured_percent": 6.6}, {"method": "PBE", "program": "our DFT code", "values": {"volume": 26.73, "a": 12.282, "b": 8.05, "c": 12.547, "β": 108.51}, "minus_measured": {"volume": 1.66, "a": 0.117, "b": 0.229, "c": 0.311, "β": -0.15}, "volume_above_measured_percent": 6.6, "vCPU_hours": 0.44, "longest_run": "Our DFT code, PBE single point (22 atoms, 75 k-points): 38 s on 16 vCPUs (AMD EPYC)"}, {"method": "PBEsol", "program": "our DFT code", "values": {"volume": 25.26, "a": 12.04, "b": 7.928, "c": 12.296, "β": 108.74}, "minus_measured": {"volume": 0.19, "a": -0.125, "b": 0.107, "c": 0.06, "β": 0.08}, "volume_above_measured_percent": 0.8, "vCPU_hours": 0.29, "longest_run": "Our DFT code, PBEsol single point (22 atoms, 75 k-points): 35 s on 4 vCPUs (AMD EPYC)"}, {"method": "PBEsol", "program": "VASP 6.6.1", "values": {"volume": 25.27, "a": 12.059, "b": 7.917, "c": 12.3, "β": 108.75}, "minus_measured": {"volume": 0.2, "a": -0.106, "b": 0.096, "c": 0.064, "β": 0.09}, "volume_above_measured_percent": 0.8}, {"method": "revPBE", "program": "our DFT code", "values": {"volume": 28.11, "a": 12.43, "b": 8.223, "c": 12.724, "β": 107.99}, "minus_measured": {"volume": 3.04, "a": 0.265, "b": 0.402, "c": 0.488, "β": -0.67}, "volume_above_measured_percent": 12.2, "vCPU_hours": 0.3, "longest_run": "Our DFT code, revPBE single point (22 atoms, 24 k-points, spin-polarised): 33 s on 4 vCPUs (AMD EPYC)"}, {"method": "RPBE", "program": "our DFT code", "values": {"volume": 28.38, "a": 12.489, "b": 8.23, "c": 12.771, "β": 107.96}, "minus_measured": {"volume": 3.31, "a": 0.324, "b": 0.409, "c": 0.535, "β": -0.7}, "volume_above_measured_percent": 13.2, "vCPU_hours": 0.45, "longest_run": "Our DFT code, RPBE relaxation (22 atoms, 24 k-points, 8 steps): 40 s on 16 vCPUs (AMD EPYC)"}], "GGAs with dispersion forces": [{"method": "BEEF-vdW", "program": "VASP 6.6.1", "values": {"volume": 26.75, "a": 12.377, "b": 7.965, "c": 12.605, "β": 108.71}, "minus_measured": {"volume": 1.68, "a": 0.212, "b": 0.144, "c": 0.369, "β": 0.05}, "volume_above_measured_percent": 6.7}, {"method": "optB86b-vdW", "program": "VASP 6.6.1", "values": {"volume": 25.22, "a": 12.182, "b": 7.81, "c": 12.337, "β": 109.02}, "minus_measured": {"volume": 0.15, "a": 0.017, "b": -0.011, "c": 0.101, "β": 0.36}, "volume_above_measured_percent": 0.6}, {"method": "optB88-vdW", "program": "VASP 6.6.1", "values": {"volume": 25.49, "a": 12.279, "b": 7.79, "c": 12.415, "β": 109.21}, "minus_measured": {"volume": 0.42, "a": 0.114, "b": -0.031, "c": 0.179, "β": 0.55}, "volume_above_measured_percent": 1.7}, {"method": "PBE+D3", "program": "our DFT code", "values": {"volume": 24.74, "a": 12.211, "b": 7.695, "c": 12.277, "β": 109.35}, "minus_measured": {"volume": -0.33, "a": 0.046, "b": -0.126, "c": 0.041, "β": 0.69}, "volume_above_measured_percent": -1.3, "vCPU_hours": 0.34, "longest_run": "Our DFT code, PBE+D3 single point (22 atoms, 24 k-points, spin-polarised): 36 s on 4 vCPUs (AMD EPYC)"}, {"method": "rev-vdW-DF2", "program": "VASP 6.6.1", "values": {"volume": 25.4, "a": 12.224, "b": 7.817, "c": 12.373, "β": 109.06}, "minus_measured": {"volume": 0.33, "a": 0.059, "b": -0.004, "c": 0.137, "β": 0.4}, "volume_above_measured_percent": 1.3}, {"method": "revPBE+D3", "program": "our DFT code", "values": {"volume": 24.19, "a": 12.211, "b": 7.602, "c": 12.17, "β": 109.57}, "minus_measured": {"volume": -0.88, "a": 0.046, "b": -0.219, "c": -0.066, "β": 0.91}, "volume_above_measured_percent": -3.5, "vCPU_hours": 0.43, "longest_run": "Our DFT code, revPBE+D3 single point (22 atoms, 24 k-points, spin-polarised): 36 s on 4 vCPUs (AMD EPYC)"}, {"method": "rVV10", "program": "VASP 6.6.1", "values": {"volume": 25.61, "a": 12.326, "b": 7.782, "c": 12.463, "β": 109.51}, "minus_measured": {"volume": 0.54, "a": 0.161, "b": -0.039, "c": 0.227, "β": 0.85}, "volume_above_measured_percent": 2.2}, {"method": "vdW-DF-cx", "program": "VASP 6.6.1", "values": {"volume": 25.23, "a": 12.14, "b": 7.861, "c": 12.285, "β": 108.77}, "minus_measured": {"volume": 0.16, "a": -0.025, "b": 0.04, "c": 0.049, "β": 0.11}, "volume_above_measured_percent": 0.6}, {"method": "vdW-DF2", "program": "VASP 6.6.1", "values": {"volume": 27.38, "a": 12.615, "b": 7.919, "c": 12.791, "β": 109.48}, "minus_measured": {"volume": 2.31, "a": 0.45, "b": 0.098, "c": 0.555, "β": 0.82}, "volume_above_measured_percent": 9.2}, {"method": "vdW-DF3-opt2", "program": "VASP 6.6.1", "values": {"volume": 25.11, "a": 12.196, "b": 7.774, "c": 12.335, "β": 109.17}, "minus_measured": {"volume": 0.04, "a": 0.031, "b": -0.047, "c": 0.099, "β": 0.51}, "volume_above_measured_percent": 0.2}], "meta-GGAs": [{"method": "LAK", "program": "VASP 6.6.1", "values": {"volume": 25.92, "a": 12.336, "b": 7.828, "c": 12.522, "β": 109.43}, "minus_measured": {"volume": 0.85, "a": 0.171, "b": 0.007, "c": 0.286, "β": 0.77}, "volume_above_measured_percent": 3.4}, {"method": "MS2", "program": "VASP 6.6.1", "values": {"volume": 25.62, "a": 12.129, "b": 7.919, "c": 12.379, "β": 108.54}, "minus_measured": {"volume": 0.55, "a": -0.036, "b": 0.098, "c": 0.143, "β": -0.12}, "volume_above_measured_percent": 2.2}, {"method": "revTPSS", "program": "VASP 6.6.1", "values": {"volume": 26.12, "a": 12.133, "b": 8.041, "c": 12.406, "β": 108.27}, "minus_measured": {"volume": 1.05, "a": -0.032, "b": 0.22, "c": 0.17, "β": -0.39}, "volume_above_measured_percent": 4.2}, {"method": "r²SCAN", "program": "our DFT code", "values": {"volume": 25.74, "a": 12.164, "b": 7.928, "c": 12.398, "β": 108.67}, "minus_measured": {"volume": 0.67, "a": -0.001, "b": 0.107, "c": 0.162, "β": 0.01}, "volume_above_measured_percent": 2.7, "vCPU_hours": 0.54, "longest_run": "Our DFT code, r²SCAN single point with band energies (22 atoms, 24 k-points, bands at 50 k-points): 49 s on 16 vCPUs (Intel Xeon)"}, {"method": "r²SCAN", "program": "VASP 6.6.1", "values": {"volume": 25.71, "a": 12.154, "b": 7.922, "c": 12.405, "β": 108.7}, "minus_measured": {"volume": 0.64, "a": -0.011, "b": 0.101, "c": 0.169, "β": 0.04}, "volume_above_measured_percent": 2.6}, {"method": "r²SCAN", "program": "ABINIT 10.8.3", "values": {"volume": 25.83, "a": 12.163, "b": 7.944, "c": 12.413, "β": 108.66}, "minus_measured": {"volume": 0.76, "a": -0.002, "b": 0.123, "c": 0.177, "β": 0.0}, "volume_above_measured_percent": 3.0}, {"method": "r²SCAN+D3", "program": "our DFT code", "values": {"volume": 24.89, "a": 12.158, "b": 7.755, "c": 12.29, "β": 109.09}, "minus_measured": {"volume": -0.18, "a": -0.007, "b": -0.066, "c": 0.054, "β": 0.43}, "volume_above_measured_percent": -0.7, "vCPU_hours": 0.59, "longest_run": "Our DFT code, r²SCAN+D3 relaxation (22 atoms, 24 k-points, 7 steps): 51 s on 16 vCPUs (AMD EPYC)"}, {"method": "r²SCAN+D4", "program": "our DFT code", "values": {"volume": 25.17, "a": 12.185, "b": 7.801, "c": 12.324, "β": 109.02}, "minus_measured": {"volume": 0.1, "a": 0.02, "b": -0.02, "c": 0.088, "β": 0.36}, "volume_above_measured_percent": 0.4, "vCPU_hours": 0.4, "longest_run": "Our DFT code, r²SCAN+D4 single point (22 atoms, 75 k-points): 24 s on 16 vCPUs (Intel Xeon)"}, {"method": "r²SCAN+rVV10", "program": "our DFT code", "values": {"volume": 24.97, "a": 12.164, "b": 7.771, "c": 12.294, "β": 109.05}, "minus_measured": {"volume": -0.1, "a": -0.001, "b": -0.05, "c": 0.058, "β": 0.39}, "volume_above_measured_percent": -0.4, "vCPU_hours": 0.25, "H100_GPU_hours": 0.0023, "longest_run": "Our DFT code, r²SCAN+rVV10 single point (22 atoms, 75 k-points): 53 s on 4 vCPUs (Intel Xeon 6975P-C)"}, {"method": "SCAN", "program": "VASP 6.6.1", "values": {"volume": 25.38, "a": 12.133, "b": 7.866, "c": 12.367, "β": 108.86}, "minus_measured": {"volume": 0.31, "a": -0.032, "b": 0.045, "c": 0.131, "β": 0.2}, "volume_above_measured_percent": 1.3}], "hybrid functionals": [{"method": "B3LYP", "program": "our DFT code", "values": {"volume": 27.31, "a": 12.431, "b": 8.055, "c": 12.664, "β": 108.59}, "minus_measured": {"volume": 2.24, "a": 0.266, "b": 0.234, "c": 0.428, "β": -0.07}, "volume_above_measured_percent": 9.0, "vCPU_hours": 1.2, "longest_run": "Our DFT code, B3LYP relaxation (22 atoms, 15 k-points, 7 steps): 77 s on 16 vCPUs (AMD EPYC)"}, {"method": "HSE06", "program": "our DFT code", "values": {"volume": 26.12, "a": 12.192, "b": 7.991, "c": 12.436, "β": 108.45}, "minus_measured": {"volume": 1.05, "a": 0.027, "b": 0.17, "c": 0.2, "β": -0.21}, "volume_above_measured_percent": 4.2, "vCPU_hours": 0.93, "longest_run": "Our DFT code, HSE06 relaxation (22 atoms, 15 k-points, 5 steps): 58 s on 16 vCPUs (AMD EPYC)"}, {"method": "HSE06", "program": "VASP 6.6.1", "values": {"volume": 25.93, "a": 12.212, "b": 7.944, "c": 12.412, "β": 108.61}, "minus_measured": {"volume": 0.86, "a": 0.047, "b": 0.123, "c": 0.176, "β": -0.05}, "volume_above_measured_percent": 3.5}, {"method": "HSE06+D3", "program": "our DFT code", "values": {"volume": 23.94, "a": 12.124, "b": 7.581, "c": 12.157, "β": 109.47}, "minus_measured": {"volume": -1.13, "a": -0.041, "b": -0.24, "c": -0.079, "β": 0.81}, "volume_above_measured_percent": -4.5, "vCPU_hours": 0.89, "H100_GPU_hours": 0.0014, "longest_run": "Our DFT code, r²SCAN+rVV10 single point (22 atoms, 75 k-points): 53 s on 4 vCPUs (Intel Xeon 6975P-C)"}, {"method": "HSEsol", "program": "our DFT code", "values": {"volume": 25.14, "a": 12.041, "b": 7.895, "c": 12.28, "β": 108.6}, "minus_measured": {"volume": 0.07, "a": -0.124, "b": 0.074, "c": 0.044, "β": -0.06}, "volume_above_measured_percent": 0.3, "vCPU_hours": 3.7, "longest_run": "Our DFT code, HSEsol relaxation (22 atoms, 15 k-points, 4 steps): 8.9 min on 16 vCPUs (AMD EPYC)"}, {"method": "PBE0", "program": "our DFT code", "values": {"volume": 26.05, "a": 12.179, "b": 7.986, "c": 12.423, "β": 108.46}, "minus_measured": {"volume": 0.98, "a": 0.014, "b": 0.165, "c": 0.187, "β": -0.2}, "volume_above_measured_percent": 3.9, "vCPU_hours": 1.1, "longest_run": "Our DFT code, PBE0 relaxation (22 atoms, 15 k-points, 5 steps): 78 s on 16 vCPUs (AMD EPYC)"}, {"method": "r²SCAN0", "program": "our DFT code", "values": {"volume": 25.5, "a": 12.124, "b": 7.906, "c": 12.351, "β": 108.62}, "minus_measured": {"volume": 0.43, "a": -0.041, "b": 0.085, "c": 0.115, "β": -0.04}, "volume_above_measured_percent": 1.7, "vCPU_hours": 1.5, "longest_run": "Our DFT code, r²SCAN0 relaxation (22 atoms, 15 k-points, 6 steps): 2.0 min on 16 vCPUs (Intel Xeon)"}, {"method": "r²SCANh", "program": "our DFT code", "values": {"volume": 25.64, "a": 12.147, "b": 7.918, "c": 12.378, "β": 108.64}, "minus_measured": {"volume": 0.57, "a": -0.018, "b": 0.097, "c": 0.142, "β": -0.02}, "volume_above_measured_percent": 2.3, "vCPU_hours": 1.7, "longest_run": "Our DFT code, r²SCANh relaxation (22 atoms, 15 k-points, 6 steps): 97 s on 16 vCPUs (Intel Xeon)"}]}, "without_a_value": [{"methods": ["r²SCAN-L in VASP"], "why": "Our set-up doesn't run it."}, {"methods": ["OFR2 in VASP"], "why": "Our set-up doesn't run it."}]}